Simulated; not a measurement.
{"formula": "NiF2", "space_group": "P4_2/mnm", "property": "magnetic order and moments", "units": {"spin moment of Ni": "μB"}, "notes": ["A real order can be non-collinear, or repeat over a longer distance than any of the few arrangements that are calculated.", "An ordered moment that is measured by neutrons includes the orbital part, and in an antiferromagnet is lowered by zero-point fluctuations of the spins, while a calculated one is the spin within a sphere.", "An atom's calculated moment is the spin within a sphere whose radius is about 0.4 of its shortest bond. That isn't what is measured: in an ionic crystal it leaves out part of the ion's spin, a tenth in one test. So no difference from a measured moment is worked out.", "A calculated order is given here only by its sort, so an antiferromagnetic one may have another pattern than the measured one.", "The measured volume is a single paper's, mostly at room temperature, and other papers' can differ from it by 1 or 2%.", "A ground state's magnetic order is among collinear orders.", "A ground state's spin moment of Ni is of the spin within an atomic sphere.", "A hybrid's magnetic order is among a few collinear orders from r²SCAN's search.", "The starting structure is a measured one from the Crystallography Open Database, with 6 atoms in the primitive cell.", "The ground states with a U are in PBE+U (U = 6.2 eV on Ni) and r²SCAN+U (U = 2.4 eV on Ni).", "Each ground state has the lowest of a few collinear magnetic orders, which needn't be the real crystal's.", "A method without structure_from relaxed the crystal itself. Its time sums all of its runs on this crystal, with any search of magnetic orders. A method with structure_from starts from that ground state, whose runs its time leaves out, and so does one with relaxed_again_from, which then relaxes the crystal by its own method. Runs on elements and free atoms, which many crystals share, are mostly left out too. Machines differ, so like runs' times can differ severalfold. K-points are counted before symmetry."], "measured": [{"quantity": "magnetic order", "value": "antiferromagnetic", "conditions": "with canted moments, at low temperature", "source": "quoted by Hutchings et al., Physical Review B, 1970"}, {"quantity": "ordered moment of Ni", "value": 1.99, "conditions": "at a low temperature", "source": "quoted by Chatterji and Hansen, arXiv:1106.1349, 2011"}], "calculated": {"the local density approximation": [{"method": "LDA", "program": "our DFT code", "values": {"magnetic order": "antiferromagnetic", "spin moment of Ni": 1.48}, "volume_above_measured_percent": -7.3, "vCPU_hours": 0.33, "longest_run": "Our DFT code, LDA relaxation (12 atoms, 192 k-points, spin-polarised, 9 steps): 44 s on 4 vCPUs (AMD EPYC)"}], "GGAs": [{"method": "AM05", "program": "VASP 6.6.1", "values": {"magnetic order": "antiferromagnetic", "spin moment of Ni": 1.54}, "volume_above_measured_percent": -1.1}, {"method": "BLYP", "program": "our DFT code", "values": {"magnetic order": "antiferromagnetic", "spin moment of Ni": 1.61}, "volume_above_measured_percent": 6.4, "vCPU_hours": 0.22, "longest_run": "Our DFT code, BLYP relaxation (6 atoms, 300 k-points, spin-polarised, 6 steps): 26 s on 4 vCPUs (AMD EPYC)"}, {"method": "PBE", "program": "VASP 6.6.1", "values": {"magnetic order": "antiferromagnetic", "spin moment of Ni": 1.61}, "volume_above_measured_percent": 3.7}, {"method": "PBE", "program": "our DFT code", "values": {"magnetic order": "antiferromagnetic", "spin moment of Ni": 1.61}, "volume_above_measured_percent": 3.4, "vCPU_hours": 0.32, "longest_run": "Our DFT code, PBE relaxation (6 atoms, 300 k-points, spin-polarised, 5 steps): 29 s on 4 vCPUs (AMD EPYC)"}, {"method": "PBEsol", "program": "our DFT code", "values": {"magnetic order": "antiferromagnetic", "spin moment of Ni": 1.56}, "volume_above_measured_percent": -2.1, "vCPU_hours": 0.23, "longest_run": "Our DFT code, PBEsol relaxation (12 atoms, 4×4×4 k-mesh, spin-polarised, 6 steps): 32 s on 4 vCPUs (AMD EPYC)"}, {"method": "PBEsol", "program": "VASP 6.6.1", "values": {"magnetic order": "antiferromagnetic", "spin moment of Ni": 1.57}, "volume_above_measured_percent": -1.9}, {"method": "revPBE", "program": "our DFT code", "values": {"magnetic order": "antiferromagnetic", "spin moment of Ni": 1.63}, "volume_above_measured_percent": 7.4, "vCPU_hours": 0.19, "longest_run": "Our DFT code, revPBE relaxation (6 atoms, 504 k-points, spin-polarised, 4 steps): 30 s on 4 vCPUs (AMD EPYC)"}, {"method": "RPBE", "program": "our DFT code", "values": {"magnetic order": "antiferromagnetic", "spin moment of Ni": 1.64}, "volume_above_measured_percent": 8.8, "vCPU_hours": 0.19, "longest_run": "Our DFT code, RPBE relaxation (6 atoms, 300 k-points, spin-polarised, 7 steps): 29 s on 4 vCPUs (AMD EPYC)"}], "GGAs with dispersion forces": [{"method": "BEEF-vdW", "program": "VASP 6.6.1", "values": {"magnetic order": "antiferromagnetic", "spin moment of Ni": 1.65}, "volume_above_measured_percent": 6.7}, {"method": "optB86b-vdW", "program": "VASP 6.6.1", "values": {"magnetic order": "antiferromagnetic", "spin moment of Ni": 1.59}, "volume_above_measured_percent": 0.4}, {"method": "optB88-vdW", "program": "VASP 6.6.1", "values": {"magnetic order": "antiferromagnetic", "spin moment of Ni": 1.6}, "volume_above_measured_percent": 1.3}, {"method": "PBE+D3", "program": "our DFT code", "caution": "Some of these results are doubtful; see the notes after them.", "values": {"magnetic order": "antiferromagnetic", "spin moment of Ni": 1.6}, "volume_above_measured_percent": 1.7, "vCPU_hours": 0.33, "longest_run": "Our DFT code, PBE+D3 relaxation (6 atoms, 300 k-points, spin-polarised, 5 steps): 33 s on 4 vCPUs (AMD EPYC)", "notes_on_the_results": {"notes": ["D3's coefficients change steeply with this crystal's size, which may have given it a false cell, energy, modulus or magnetic order."]}}, {"method": "rev-vdW-DF2", "program": "VASP 6.6.1", "values": {"magnetic order": "antiferromagnetic", "spin moment of Ni": 1.59}, "volume_above_measured_percent": 0.9}, {"method": "revPBE+D3", "program": "our DFT code", "caution": "Some of these results are doubtful; see the notes after them.", "values": {"magnetic order": "antiferromagnetic", "spin moment of Ni": 1.62}, "volume_above_measured_percent": 3.5, "vCPU_hours": 0.17, "longest_run": "Our DFT code, revPBE+D3 single point (24 atoms, 50 k-points, spin-polarised, light settings): 23 s on 4 vCPUs (Intel Xeon)", "notes_on_the_results": {"notes": ["D3's coefficients change steeply with this crystal's size, which may have given it a false cell, energy, modulus or magnetic order."]}}, {"method": "rVV10", "program": "VASP 6.6.1", "values": {"magnetic order": "antiferromagnetic", "spin moment of Ni": 1.61}, "volume_above_measured_percent": 2.9}, {"method": "vdW-DF-cx", "program": "VASP 6.6.1", "values": {"magnetic order": "antiferromagnetic", "spin moment of Ni": 1.58}, "volume_above_measured_percent": -0.6}, {"method": "vdW-DF2", "program": "VASP 6.6.1", "values": {"magnetic order": "antiferromagnetic", "spin moment of Ni": 1.63}, "volume_above_measured_percent": 8.1}, {"method": "vdW-DF3-opt2", "program": "VASP 6.6.1", "values": {"magnetic order": "antiferromagnetic", "spin moment of Ni": 1.58}, "volume_above_measured_percent": 0.0}], "meta-GGAs": [{"method": "LAK", "program": "VASP 6.6.1", "values": {"magnetic order": "antiferromagnetic", "spin moment of Ni": 1.74}, "volume_above_measured_percent": 2.1}, {"method": "MS2", "program": "VASP 6.6.1", "values": {"magnetic order": "antiferromagnetic", "spin moment of Ni": 1.69}, "volume_above_measured_percent": -0.2}, {"method": "OFR2", "program": "VASP 6.6.1", "values": {"magnetic order": "antiferromagnetic", "spin moment of Ni": 1.64}, "volume_above_measured_percent": -1.8}, {"method": "revTPSS", "program": "VASP 6.6.1", "values": {"magnetic order": "antiferromagnetic", "spin moment of Ni": 1.65}, "volume_above_measured_percent": 0.8}, {"method": "r²SCAN", "program": "our DFT code", "values": {"magnetic order": "antiferromagnetic", "spin moment of Ni": 1.7}, "volume_above_measured_percent": -0.8, "vCPU_hours": 0.29, "longest_run": "Our DFT code, r²SCAN single point with band energies (6 atoms, 512 k-points, bands at 166 k-points, spin-polarised): 20 s on 4 vCPUs (Intel Xeon)"}, {"method": "r²SCAN", "program": "VASP 6.6.1", "values": {"magnetic order": "antiferromagnetic", "spin moment of Ni": 1.71}, "volume_above_measured_percent": -0.5}, {"method": "r²SCAN", "program": "ABINIT 10.8.3", "values": {"magnetic order": "antiferromagnetic", "spin moment of Ni": 1.71}, "volume_above_measured_percent": -0.5}, {"method": "r²SCAN+D3", "program": "our DFT code", "values": {"magnetic order": "antiferromagnetic", "spin moment of Ni": 1.7}, "volume_above_measured_percent": -1.5, "vCPU_hours": 0.34, "longest_run": "Our DFT code, r²SCAN+D3 relaxation (6 atoms, 588 k-points, spin-polarised, 4 steps): 31 s on 16 vCPUs (Intel Xeon)"}, {"method": "r²SCAN+D4", "program": "our DFT code", "values": {"magnetic order": "antiferromagnetic", "spin moment of Ni": 1.7}, "volume_above_measured_percent": -1.5, "vCPU_hours": 0.32, "longest_run": "Our DFT code, r²SCAN+D4 relaxation (6 atoms, 588 k-points, spin-polarised, 4 steps): 26 s on 16 vCPUs (Intel Xeon)"}, {"method": "r²SCAN+rVV10", "program": "our DFT code", "values": {"magnetic order": "antiferromagnetic", "spin moment of Ni": 1.7}, "volume_above_measured_percent": -1.9, "vCPU_hours": 0.64, "longest_run": "Our DFT code, r²SCAN+rVV10 relaxation (6 atoms, 588 k-points, spin-polarised, 4 steps): 69 s on 16 vCPUs (Intel Xeon)"}, {"method": "r²SCAN-L", "program": "VASP 6.6.1", "values": {"magnetic order": "antiferromagnetic", "spin moment of Ni": 1.67}, "volume_above_measured_percent": 0.8}], "functionals with a Hubbard U": [{"method": "PBE+U", "program": "our DFT code", "values": {"magnetic order": "antiferromagnetic", "spin moment of Ni": 1.76}, "volume_above_measured_percent": 6.3, "vCPU_hours": 0.28, "longest_run": "Our DFT code, PBE+U relaxation (6 atoms, 128 k-points, spin-polarised, 6 steps): 34 s on 4 vCPUs (AMD EPYC)"}, {"method": "r²SCAN+U", "program": "our DFT code", "values": {"magnetic order": "antiferromagnetic", "spin moment of Ni": 1.75}, "volume_above_measured_percent": 0.2, "vCPU_hours": 0.33, "longest_run": "Our DFT code, r²SCAN+U single point (24 atoms, 32 k-points, spin-polarised, light settings): 23 s on 4 vCPUs (AMD EPYC)"}], "hybrid functionals": [{"method": "B3LYP", "program": "our DFT code", "values": {"magnetic order": "antiferromagnetic", "spin moment of Ni": 1.74}, "volume_above_measured_percent": 3.3, "vCPU_hours": 1.4, "longest_run": "Our DFT code, B3LYP relaxation (6 atoms, 54 k-points, spin-polarised, 5 steps): 88 s on 16 vCPUs (Intel Xeon)"}, {"method": "HSE06", "program": "our DFT code", "values": {"magnetic order": "antiferromagnetic", "spin moment of Ni": 1.76}, "volume_above_measured_percent": 1.2, "vCPU_hours": 1.3, "longest_run": "Our DFT code, HSE06 relaxation (6 atoms, 54 k-points, spin-polarised, 4 steps): 1.7 min on 16 vCPUs (Intel Xeon)"}, {"method": "HSE06+D3", "program": "our DFT code", "caution": "Some of these results are doubtful; see the notes after them.", "values": {"magnetic order": "antiferromagnetic", "spin moment of Ni": 1.76}, "volume_above_measured_percent": -0.5, "vCPU_hours": 1.5, "longest_run": "Our DFT code, r²SCAN+rVV10 relaxation (6 atoms, 588 k-points, spin-polarised, 4 steps): 69 s on 16 vCPUs (Intel Xeon)", "notes_on_the_results": {"notes": ["D3's coefficients change steeply with this crystal's size, which may have given it a false cell, energy, modulus or magnetic order."]}}, {"method": "HSEsol", "program": "our DFT code", "values": {"magnetic order": "antiferromagnetic", "spin moment of Ni": 1.75}, "volume_above_measured_percent": -2.8, "vCPU_hours": 1.4, "longest_run": "Our DFT code, HSEsol relaxation (6 atoms, 54 k-points, spin-polarised, 4 steps): 72 s on 16 vCPUs (Intel Xeon)"}, {"method": "PBE0", "program": "our DFT code", "values": {"magnetic order": "antiferromagnetic", "spin moment of Ni": 1.76}, "volume_above_measured_percent": 1.0, "vCPU_hours": 1.3, "longest_run": "Our DFT code, PBE0 relaxation (6 atoms, 54 k-points, spin-polarised, 4 steps): 77 s on 16 vCPUs (AMD EPYC)"}, {"method": "r²SCAN0", "program": "our DFT code", "values": {"magnetic order": "antiferromagnetic", "spin moment of Ni": 1.78}, "volume_above_measured_percent": -1.6, "vCPU_hours": 1.3, "longest_run": "Our DFT code, r²SCAN0 relaxation (6 atoms, 54 k-points, spin-polarised, 4 steps): 71 s on 16 vCPUs (AMD EPYC)"}, {"method": "r²SCANh", "program": "our DFT code", "values": {"magnetic order": "antiferromagnetic", "spin moment of Ni": 1.74}, "volume_above_measured_percent": -1.1, "vCPU_hours": 1.5, "longest_run": "Our DFT code, r²SCANh single point with band energies (6 atoms, 108 k-points, bands at 3 k-points, spin-polarised): 1.8 min on 16 vCPUs (Intel Xeon)"}]}, "without_a_value": [{"methods": ["SCAN in VASP"], "why": "Our set-up doesn't run it."}]}